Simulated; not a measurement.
{"formula": "MoSi2", "space_group": "I4/mmm", "property": "thermal expansion", "units": {"linear thermal expansion": "10⁻⁶/K"}, "notes": ["The starting structure is a measured one from the Crystallography Open Database, with 3 atoms in the primitive cell.", "A method without structure_from relaxed the crystal itself. Its time sums all of its runs on this crystal, with any search of magnetic orders. A method with structure_from starts from that ground state, whose runs its time leaves out, and so does one with relaxed_again_from, which then relaxes the crystal by its own method. Runs on elements and free atoms, which many crystals share, are mostly left out too. Machines differ, so like runs' times can differ severalfold. K-points are counted before symmetry."], "notes_on_several_methods": [{"methods": "all", "note": "This first-order formula was chosen here over the full quasi-harmonic one because it matched measured expansions better, and this crystal may have been among those compared."}], "measured": [{"quantity": "linear thermal expansion", "value": 7.42, "conditions": "from room temperature to 473 K, on a polycrystal", "source": "Bose and Hecht, Journal of Materials Science, 1992"}], "calculated": {"learned potentials": [{"method": "PET-MAD, quasi-harmonic to first order, on a structure that the potential relaxed and DFT didn't, at 300 K", "program": "the learned potential PET-MAD", "relaxed_again_from": "r²SCAN", "calculation": "quasi-harmonic phonons in a learned potential", "qualified_as": {"linear thermal expansion": "a mean over directions"}, "values": {"linear thermal expansion": 8.29}, "minus_measured": {"linear thermal expansion": 0.87}, "vCPU_hours": 0.11, "longest_run": "The learned potential PET-MAD, relaxation, and quasi-harmonic phonons in supercells (3-atom unit cell): 84 s on 4 vCPUs (Intel Xeon)", "notes_on_the_results": {"notes": ["The axes are those of its cell in I4/mmm, with a = 3.21 and c = 7.75 Å. The values along them are very unsure: the length of our pulls alone can part two equivalent directions by 10 × 10⁻⁶/K, as it did when hcp Zr was treated as orthorhombic. It leaves out electrons, spins, defects, melting and other changes of phase, and any anharmonicity beyond the modes' shift with strain."]}}, {"method": "PET-OMAD, quasi-harmonic to first order, on a structure that the potential relaxed and DFT didn't, at 300 K", "program": "the learned potential PET-OMAD", "relaxed_again_from": "r²SCAN", "calculation": "quasi-harmonic phonons in a learned potential", "qualified_as": {"linear thermal expansion": "a mean over directions"}, "values": {"linear thermal expansion": 7.51}, "minus_measured": {"linear thermal expansion": 0.09}, "vCPU_hours": 0.066, "longest_run": "The learned potential PET-OMAD, relaxation, and quasi-harmonic phonons in supercells (3-atom unit cell): 49 s on 4 vCPUs (Intel Xeon)", "notes_on_the_results": {"notes": ["The axes are those of its cell in I4/mmm, with a = 3.19 and c = 7.83 Å. The values along them are very unsure: the length of our pulls alone can part two equivalent directions by 10 × 10⁻⁶/K, as it did when hcp Zr was treated as orthorhombic."]}}, {"method": "PET-OMat, quasi-harmonic to first order, on a structure that the potential relaxed and DFT didn't, at 300 K", "program": "the learned potential PET-OMat", "relaxed_again_from": "r²SCAN", "calculation": "quasi-harmonic phonons in a learned potential", "qualified_as": {"linear thermal expansion": "a mean over directions"}, "values": {"linear thermal expansion": 7.36}, "minus_measured": {"linear thermal expansion": -0.06}, "vCPU_hours": 0.067, "longest_run": "The learned potential PET-OMat, relaxation, and quasi-harmonic phonons in supercells (3-atom unit cell): 45 s on 4 vCPUs (Intel Xeon)", "notes_on_the_results": {"notes": ["The axes are those of its cell in I4/mmm, with a = 3.22 and c = 7.87 Å. The values along them are very unsure: the length of our pulls alone can part two equivalent directions by 10 × 10⁻⁶/K, as it did when hcp Zr was treated as orthorhombic. It leaves out electrons, spins, defects, melting and other changes of phase, and any anharmonicity beyond the modes' shift with strain."]}}], "GGAs": [{"method": "PBEsol, quasi-harmonic to first order, at 300 K, on the crystal relaxed again in that", "program": "The DFT code; the learned potential PET-OMAD; the learned potential PET-MAD; the learned potential PET-OMat", "relaxed_again_from": "r²SCAN", "calculation": "quasi-harmonic phonons", "qualified_as": {"linear thermal expansion": "a mean over directions"}, "notes": ["Learned potentials only chose its wavevectors and screened its stability."], "values": {"linear thermal expansion": 6.78}, "minus_measured": {"linear thermal expansion": -0.64}, "vCPU_hours": 0.85, "longest_run": "PBEsol single point (12 atoms, 220 k-points): 24 s on 4 vCPUs (Intel Xeon)"}], "meta-GGAs": [{"method": "r²SCAN, quasi-harmonic to first order, at 300 K", "program": "The DFT code; the learned potential PET-OMAD; the learned potential PET-MAD; the learned potential PET-OMat", "structure_from": "r²SCAN", "calculation": "quasi-harmonic phonons", "qualified_as": {"linear thermal expansion": "a mean over directions"}, "notes": ["Learned potentials only chose its wavevectors and screened its stability."], "values": {"linear thermal expansion": 6.74}, "minus_measured": {"linear thermal expansion": -0.68}, "vCPU_hours": 1.9, "longest_run": "r²SCAN single point (12 atoms, 168 k-points): 23 s on 4 vCPUs (AMD EPYC)"}]}}